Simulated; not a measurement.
{"formula": "Y2S3", "space_group": "P2_1/m", "property": "cell", "units": {"volume": "Å³ per atom", "a": "Å", "b": "Å", "c": "Å", "β": "degrees"}, "notes": ["The measured volume is a single paper's, mostly at room temperature, and other papers' can differ from it by 1 or 2%.", "A calculated cell leaves out zero-point and thermal expansion, unless its method names them.", "The starting structure is a measured one from the Crystallography Open Database, with 30 atoms in the primitive cell.", "The measured cell has been carried to the calculated one's setting, which needn't be its paper's.", "A method without structure_from relaxed the crystal itself. Its time sums all of its runs on this crystal, with any search of magnetic orders. A method with structure_from starts from that ground state, whose runs its time leaves out, and so does one with relaxed_again_from, which then relaxes the crystal by its own method. Runs on elements and free atoms, which many crystals share, are mostly left out too. Machines differ, so like runs' times can differ severalfold. K-points are counted before symmetry."], "measured": [{"quantity": "volume", "value": 23.57, "conditions": "at 293 K", "source": "European Journal of Solid State and Inorganic Chemistry 29, 1015, 1992; COD 4030479"}, {"quantity": "a", "value": 10.174, "conditions": "at 293 K", "source": "European Journal of Solid State and Inorganic Chemistry 29, 1015, 1992; COD 4030479"}, {"quantity": "b", "value": 4.011, "conditions": "at 293 K", "source": "European Journal of Solid State and Inorganic Chemistry 29, 1015, 1992; COD 4030479"}, {"quantity": "c", "value": 17.523, "conditions": "at 293 K", "source": "European Journal of Solid State and Inorganic Chemistry 29, 1015, 1992; COD 4030479"}, {"quantity": "β", "value": 98.6, "conditions": "at 293 K", "source": "European Journal of Solid State and Inorganic Chemistry 29, 1015, 1992; COD 4030479"}], "calculated": {"the local density approximation": [{"method": "LDA", "program": "our DFT code", "values": {"volume": 22.43, "a": 10.011, "b": 3.945, "c": 17.24, "β": 98.7}, "minus_measured": {"volume": -1.14, "a": -0.163, "b": -0.066, "c": -0.283, "β": 0.1}, "volume_above_measured_percent": -4.8, "vCPU_hours": 0.3, "longest_run": "Our DFT code, LDA single point (30 atoms, 16 k-points, spin-polarised): 1.9 min on 4 vCPUs (Intel Xeon)"}], "GGAs": [{"method": "BLYP", "program": "our DFT code", "values": {"volume": 25.19, "a": 10.327, "b": 4.106, "c": 18.021, "β": 98.58}, "minus_measured": {"volume": 1.62, "a": 0.153, "b": 0.095, "c": 0.498, "β": -0.02}, "volume_above_measured_percent": 6.9, "vCPU_hours": 0.4, "longest_run": "Our DFT code, BLYP single point (30 atoms, 16 k-points, spin-polarised): 2.0 min on 4 vCPUs (Intel Xeon)"}, {"method": "PBE", "program": "VASP 6.6.1", "values": {"volume": 24.02, "a": 10.21, "b": 4.041, "c": 17.669, "β": 98.62}, "minus_measured": {"volume": 0.45, "a": 0.036, "b": 0.03, "c": 0.146, "β": 0.02}, "volume_above_measured_percent": 1.9}, {"method": "PBE", "program": "our DFT code", "values": {"volume": 24.0, "a": 10.209, "b": 4.038, "c": 17.663, "β": 98.61}, "minus_measured": {"volume": 0.43, "a": 0.035, "b": 0.027, "c": 0.14, "β": 0.01}, "volume_above_measured_percent": 1.8, "vCPU_hours": 0.32, "longest_run": "Our DFT code, PBE single point (30 atoms, 16 k-points, spin-polarised): 2.0 min on 4 vCPUs (Intel Xeon)"}, {"method": "PBEsol", "program": "our DFT code", "values": {"volume": 23.03, "a": 10.095, "b": 3.981, "c": 17.393, "β": 98.66}, "minus_measured": {"volume": -0.54, "a": -0.079, "b": -0.03, "c": -0.13, "β": 0.06}, "volume_above_measured_percent": -2.3, "vCPU_hours": 0.34, "longest_run": "Our DFT code, PBEsol single point (30 atoms, 16 k-points, spin-polarised): 2.2 min on 4 vCPUs (Intel Xeon)"}, {"method": "PBEsol", "program": "VASP 6.6.1", "values": {"volume": 23.05, "a": 10.098, "b": 3.979, "c": 17.41, "β": 98.66}, "minus_measured": {"volume": -0.52, "a": -0.076, "b": -0.032, "c": -0.113, "β": 0.06}, "volume_above_measured_percent": -2.2}, {"method": "revPBE", "program": "our DFT code", "values": {"volume": 24.56, "a": 10.275, "b": 4.071, "c": 17.81, "β": 98.6}, "minus_measured": {"volume": 0.99, "a": 0.101, "b": 0.06, "c": 0.287, "β": 0.0}, "volume_above_measured_percent": 4.2, "vCPU_hours": 0.36, "longest_run": "Our DFT code, revPBE single point (30 atoms, 16 k-points, spin-polarised): 2.1 min on 4 vCPUs (Intel Xeon)"}, {"method": "RPBE", "program": "our DFT code", "values": {"volume": 24.76, "a": 10.298, "b": 4.083, "c": 17.867, "β": 98.59}, "minus_measured": {"volume": 1.19, "a": 0.124, "b": 0.072, "c": 0.344, "β": -0.01}, "volume_above_measured_percent": 5.1, "vCPU_hours": 0.34, "longest_run": "Our DFT code, RPBE single point (30 atoms, 16 k-points, spin-polarised): 2.1 min on 4 vCPUs (Intel Xeon)"}], "GGAs with dispersion forces": [{"method": "BEEF-vdW", "program": "VASP 6.6.1", "values": {"volume": 24.24, "a": 10.235, "b": 4.047, "c": 17.754, "β": 98.57}, "minus_measured": {"volume": 0.67, "a": 0.061, "b": 0.036, "c": 0.231, "β": -0.03}, "volume_above_measured_percent": 2.9}, {"method": "optB86b-vdW", "program": "VASP 6.6.1", "values": {"volume": 23.48, "a": 10.152, "b": 4.002, "c": 17.536, "β": 98.66}, "minus_measured": {"volume": -0.09, "a": -0.022, "b": -0.009, "c": 0.013, "β": 0.06}, "volume_above_measured_percent": -0.4}, {"method": "PBE+D3", "program": "our DFT code", "values": {"volume": 23.17, "a": 10.117, "b": 3.984, "c": 17.445, "β": 98.66}, "minus_measured": {"volume": -0.4, "a": -0.057, "b": -0.027, "c": -0.078, "β": 0.06}, "volume_above_measured_percent": -1.7, "vCPU_hours": 0.33, "longest_run": "Our DFT code, PBE+D3 single point (30 atoms, 16 k-points, spin-polarised): 2.1 min on 4 vCPUs (Intel Xeon)"}, {"method": "rev-vdW-DF2", "program": "VASP 6.6.1", "values": {"volume": 23.52, "a": 10.157, "b": 4.003, "c": 17.552, "β": 98.63}, "minus_measured": {"volume": -0.05, "a": -0.017, "b": -0.008, "c": 0.029, "β": 0.03}, "volume_above_measured_percent": -0.2}, {"method": "revPBE+D3", "program": "our DFT code", "values": {"volume": 22.91, "a": 10.097, "b": 3.962, "c": 17.382, "β": 98.72}, "minus_measured": {"volume": -0.66, "a": -0.077, "b": -0.049, "c": -0.141, "β": 0.12}, "volume_above_measured_percent": -2.8, "vCPU_hours": 0.39, "longest_run": "Our DFT code, revPBE+D3 single point (30 atoms, 16 k-points, spin-polarised): 1.9 min on 4 vCPUs (Intel Xeon)"}, {"method": "rVV10", "program": "VASP 6.6.1", "values": {"volume": 24.21, "a": 10.235, "b": 4.044, "c": 17.747, "β": 98.58}, "minus_measured": {"volume": 0.64, "a": 0.061, "b": 0.033, "c": 0.224, "β": -0.02}, "volume_above_measured_percent": 2.7}, {"method": "vdW-DF-cx", "program": "VASP 6.6.1", "values": {"volume": 23.2, "a": 10.135, "b": 3.985, "c": 17.44, "β": 98.77}, "minus_measured": {"volume": -0.37, "a": -0.039, "b": -0.026, "c": -0.083, "β": 0.17}, "volume_above_measured_percent": -1.5}, {"method": "vdW-DF2", "program": "VASP 6.6.1", "values": {"volume": 25.4, "a": 10.361, "b": 4.109, "c": 18.101, "β": 98.59}, "minus_measured": {"volume": 1.83, "a": 0.187, "b": 0.098, "c": 0.578, "β": -0.01}, "volume_above_measured_percent": 7.8}, {"method": "vdW-DF3-opt2", "program": "VASP 6.6.1", "values": {"volume": 23.4, "a": 10.147, "b": 3.997, "c": 17.509, "β": 98.68}, "minus_measured": {"volume": -0.17, "a": -0.027, "b": -0.014, "c": -0.014, "β": 0.08}, "volume_above_measured_percent": -0.7}], "meta-GGAs": [{"method": "LAK", "program": "VASP 6.6.1", "values": {"volume": 24.6, "a": 10.267, "b": 4.072, "c": 17.856, "β": 98.63}, "minus_measured": {"volume": 1.03, "a": 0.093, "b": 0.061, "c": 0.333, "β": 0.03}, "volume_above_measured_percent": 4.4}, {"method": "MS2", "program": "VASP 6.6.1", "values": {"volume": 23.81, "a": 10.197, "b": 4.024, "c": 17.61, "β": 98.67}, "minus_measured": {"volume": 0.24, "a": 0.023, "b": 0.013, "c": 0.087, "β": 0.07}, "volume_above_measured_percent": 1.0}, {"method": "revTPSS", "program": "VASP 6.6.1", "values": {"volume": 23.83, "a": 10.218, "b": 4.022, "c": 17.596, "β": 98.7}, "minus_measured": {"volume": 0.26, "a": 0.044, "b": 0.011, "c": 0.073, "β": 0.1}, "volume_above_measured_percent": 1.1}, {"method": "r²SCAN", "program": "our DFT code", "values": {"volume": 23.92, "a": 10.201, "b": 4.033, "c": 17.646, "β": 98.63}, "minus_measured": {"volume": 0.35, "a": 0.027, "b": 0.022, "c": 0.123, "β": 0.03}, "volume_above_measured_percent": 1.5, "vCPU_hours": 0.29, "longest_run": "Our DFT code, r²SCAN single point (30 atoms, 60 k-points): 15 s on 16 vCPUs (AMD EPYC)"}, {"method": "r²SCAN", "program": "VASP 6.6.1", "values": {"volume": 23.92, "a": 10.2, "b": 4.033, "c": 17.646, "β": 98.64}, "minus_measured": {"volume": 0.35, "a": 0.026, "b": 0.022, "c": 0.123, "β": 0.04}, "volume_above_measured_percent": 1.5}, {"method": "r²SCAN", "program": "ABINIT 10.8.3", "values": {"volume": 23.91, "a": 10.199, "b": 4.033, "c": 17.642, "β": 98.64}, "minus_measured": {"volume": 0.34, "a": 0.025, "b": 0.022, "c": 0.119, "β": 0.04}, "volume_above_measured_percent": 1.5}, {"method": "r²SCAN+D3", "program": "our DFT code", "values": {"volume": 23.56, "a": 10.16, "b": 4.011, "c": 17.544, "β": 98.64}, "minus_measured": {"volume": -0.01, "a": -0.014, "b": 0.0, "c": 0.021, "β": 0.04}, "volume_above_measured_percent": 0.0, "vCPU_hours": 0.25, "longest_run": "Our DFT code, r²SCAN+D3 single point with band energies (30 atoms, 16 k-points, bands at 52 k-points): 15 s on 16 vCPUs (AMD EPYC)"}, {"method": "r²SCAN+D4", "program": "our DFT code", "values": {"volume": 23.69, "a": 10.173, "b": 4.019, "c": 17.582, "β": 98.64}, "minus_measured": {"volume": 0.12, "a": -0.001, "b": 0.008, "c": 0.059, "β": 0.04}, "volume_above_measured_percent": 0.5, "vCPU_hours": 0.28, "longest_run": "Our DFT code, r²SCAN+D4 single point (30 atoms, 60 k-points): 17 s on 16 vCPUs (AMD EPYC)"}, {"method": "r²SCAN+rVV10", "program": "our DFT code", "values": {"volume": 23.64, "a": 10.172, "b": 4.014, "c": 17.57, "β": 98.66}, "minus_measured": {"volume": 0.07, "a": -0.002, "b": 0.003, "c": 0.047, "β": 0.06}, "volume_above_measured_percent": 0.3, "vCPU_hours": 0.25, "longest_run": "Our DFT code, r²SCAN+rVV10 single point with band energies (30 atoms, 16 k-points, bands at 52 k-points): 14 s on 16 vCPUs (AMD EPYC)"}, {"method": "SCAN", "program": "VASP 6.6.1", "values": {"volume": 23.85, "a": 10.188, "b": 4.03, "c": 17.626, "β": 98.65}, "minus_measured": {"volume": 0.28, "a": 0.014, "b": 0.019, "c": 0.103, "β": 0.05}, "volume_above_measured_percent": 1.2}], "hybrid functionals": [{"method": "B3LYP", "program": "our DFT code", "values": {"volume": 24.74, "a": 10.278, "b": 4.084, "c": 17.885, "β": 98.6}, "minus_measured": {"volume": 1.17, "a": 0.104, "b": 0.073, "c": 0.362, "β": 0.0}, "volume_above_measured_percent": 5.0, "vCPU_hours": 1.7, "longest_run": "Our DFT code, B3LYP relaxation (30 atoms, 10 k-points, 7 steps): 74 s on 32 vCPUs (AMD EPYC)"}, {"method": "HSE06", "program": "our DFT code", "values": {"volume": 23.78, "a": 10.18, "b": 4.03, "c": 17.588, "β": 98.62}, "minus_measured": {"volume": 0.21, "a": 0.006, "b": 0.019, "c": 0.065, "β": 0.02}, "volume_above_measured_percent": 0.9, "vCPU_hours": 1.3, "longest_run": "Our DFT code, HSE06 relaxation (30 atoms, 10 k-points, 5 steps): 81 s on 32 vCPUs (AMD EPYC)"}, {"method": "HSE06", "program": "VASP 6.6.1", "values": {"volume": 23.74, "a": 10.175, "b": 4.031, "c": 17.566, "β": 98.72}, "minus_measured": {"volume": 0.17, "a": 0.001, "b": 0.02, "c": 0.043, "β": 0.12}, "volume_above_measured_percent": 0.7}, {"method": "HSE06+D3", "program": "our DFT code", "values": {"volume": 22.79, "a": 10.065, "b": 3.966, "c": 17.326, "β": 98.68}, "minus_measured": {"volume": -0.78, "a": -0.109, "b": -0.045, "c": -0.197, "β": 0.08}, "volume_above_measured_percent": -3.3, "vCPU_hours": 0.91, "longest_run": "Our DFT code, HSE06+D3 relaxation (30 atoms, 10 k-points, 6 steps): 47 s on 32 vCPUs (AMD EPYC)"}, {"method": "HSEsol", "program": "our DFT code", "values": {"volume": 23.14, "a": 10.107, "b": 3.991, "c": 17.411, "β": 98.69}, "minus_measured": {"volume": -0.43, "a": -0.067, "b": -0.02, "c": -0.112, "β": 0.09}, "volume_above_measured_percent": -1.8, "vCPU_hours": 17, "longest_run": "Our DFT code, HSEsol relaxation (30 atoms, 10 k-points, 6 steps): 29 min on 32 vCPUs (AMD EPYC)"}, {"method": "PBE0", "program": "our DFT code", "values": {"volume": 23.77, "a": 10.18, "b": 4.029, "c": 17.585, "β": 98.63}, "minus_measured": {"volume": 0.2, "a": 0.006, "b": 0.018, "c": 0.062, "β": 0.03}, "volume_above_measured_percent": 0.9, "vCPU_hours": 1.3, "longest_run": "Our DFT code, PBE0 relaxation (30 atoms, 10 k-points, 4 steps): 82 s on 32 vCPUs (AMD EPYC)"}, {"method": "r²SCAN0", "program": "our DFT code", "values": {"volume": 23.81, "a": 10.186, "b": 4.03, "c": 17.602, "β": 98.65}, "minus_measured": {"volume": 0.24, "a": 0.012, "b": 0.019, "c": 0.079, "β": 0.05}, "volume_above_measured_percent": 1.0, "vCPU_hours": 1.5, "longest_run": "Our DFT code, r²SCAN0 relaxation (30 atoms, 10 k-points, 4 steps): 78 s on 32 vCPUs (AMD EPYC)"}, {"method": "r²SCANh", "program": "our DFT code", "values": {"volume": 23.88, "a": 10.195, "b": 4.032, "c": 17.628, "β": 98.64}, "minus_measured": {"volume": 0.31, "a": 0.021, "b": 0.021, "c": 0.105, "β": 0.04}, "volume_above_measured_percent": 1.3, "vCPU_hours": 2.1, "longest_run": "Our DFT code, r²SCANh relaxation (30 atoms, 10 k-points, 5 steps): 3.0 min on 32 vCPUs (Intel Xeon)"}]}, "without_a_value": [{"methods": ["AM05 in VASP"], "why": "Our set-up doesn't run it."}, {"methods": ["optB88-vdW in VASP"], "why": "Our set-up doesn't run it."}, {"methods": ["r²SCAN-L in VASP"], "why": "Our set-up doesn't run it."}, {"methods": ["OFR2 in VASP"], "why": "Our set-up doesn't run it."}]}